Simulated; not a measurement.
{"formula": "Mo", "space_group": "Im-3m", "property": "thermal expansion", "units": {}, "notes": ["The starting structure is a measured one from the Crystallography Open Database, with 1 atom in the primitive cell.", "A method without structure_from relaxed the crystal itself. Its time sums all of its runs on this crystal, with any search of magnetic orders. A method with structure_from starts from that ground state, whose runs its time leaves out, and so does one with relaxed_again_from, which then relaxes the crystal by its own method. Runs on elements and free atoms, which many crystals share, are mostly left out too. Machines differ, so like runs' times can differ severalfold. K-points are counted before symmetry."], "measured": [{"quantity": "Grüneisen parameter", "value": 1.45, "conditions": "from expansion, compressibility and heat capacity", "source": "assessed by Murali et al., arXiv:1504.03537, 2015"}], "calculated": {"learned potentials": [{"method": "PET-MAD, quasi-harmonic to first order, on a structure that the potential relaxed and DFT didn't, at 300 K", "program": "the learned potential PET-MAD", "relaxed_again_from": "r²SCAN", "calculation": "quasi-harmonic phonons in a learned potential", "values": {"Grüneisen parameter": 1.2}, "minus_measured": {"Grüneisen parameter": -0.25}, "vCPU_hours": 0.043, "longest_run": "The learned potential PET-MAD, relaxation, and quasi-harmonic phonons in supercells (1-atom unit cell): 26 s on 4 vCPUs (Intel Xeon)"}, {"method": "PET-OMAD, quasi-harmonic to first order, on a structure that the potential relaxed and DFT didn't, at 300 K", "program": "the learned potential PET-OMAD", "relaxed_again_from": "r²SCAN", "calculation": "quasi-harmonic phonons in a learned potential", "values": {"Grüneisen parameter": 1.69}, "minus_measured": {"Grüneisen parameter": 0.24}, "vCPU_hours": 0.031, "longest_run": "The learned potential PET-OMAD, relaxation, and quasi-harmonic phonons in supercells (1-atom unit cell): 19 s on 4 vCPUs (Intel Xeon)"}, {"method": "PET-OMat, quasi-harmonic to first order, on a structure that the potential relaxed and DFT didn't, at 300 K", "program": "the learned potential PET-OMat", "relaxed_again_from": "r²SCAN", "calculation": "quasi-harmonic phonons in a learned potential", "values": {"Grüneisen parameter": 1.82}, "minus_measured": {"Grüneisen parameter": 0.37}, "vCPU_hours": 0.03, "longest_run": "The learned potential PET-OMat, relaxation, and quasi-harmonic phonons in supercells (1-atom unit cell): 19 s on 4 vCPUs (Intel Xeon)"}], "GGAs": [{"method": "PBEsol, quasi-harmonic to first order, at 300 K, on the crystal relaxed again in that", "program": "The DFT code; the learned potential PET-OMAD; the learned potential PET-MAD; the learned potential PET-OMat", "relaxed_again_from": "r²SCAN", "calculation": "quasi-harmonic phonons", "notes": ["Learned potentials only chose its wavevectors and screened its stability."], "values": {"Grüneisen parameter": 1.66}, "minus_measured": {"Grüneisen parameter": 0.21}, "vCPU_hours": 0.24, "longest_run": "PBEsol single point (6 atoms, 312 k-points): 17 s on 4 vCPUs (Intel Xeon)"}], "meta-GGAs": [{"method": "r²SCAN, quasi-harmonic to first order, at 300 K", "program": "The DFT code; the learned potential PET-OMAD; the learned potential PET-MAD; the learned potential PET-OMat", "structure_from": "r²SCAN", "calculation": "quasi-harmonic phonons", "notes": ["Learned potentials only chose its wavevectors and screened its stability."], "values": {"Grüneisen parameter": 1.64}, "minus_measured": {"Grüneisen parameter": 0.19}, "vCPU_hours": 0.73, "longest_run": "r²SCAN single point (6 atoms, 336 k-points): 48 s on 4 vCPUs (AMD EPYC)"}]}}